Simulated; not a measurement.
{"formula": "SiC", "space_group": "F-43m", "property": "formation and cohesive energy", "units": {"formation energy": "eV per atom", "cohesive energy": "eV per atom"}, "notes": ["A measured enthalpy of formation is usually for about 298 K, and from the elements in their standard states. It includes zero-point motion and the heat that the compound and its elements take up from 0 K, which a calculated formation energy leaves out.", "A measured cohesive energy includes spin–orbit coupling, which usually lowers it, and which matters only with heavier elements. Zero-point motion, which a calculated one leaves out, lowers it too, unless that has been taken out.", "The measured volume is a single paper's, mostly at room temperature, and other papers' can differ from it by 1 or 2%.", "The starting structure is a measured one from the Crystallography Open Database, with 2 atoms in the primitive cell.", "A method without structure_from relaxed the crystal itself. Its time sums all of its runs on this crystal, with any search of magnetic orders. A method with structure_from starts from that ground state, whose runs its time leaves out, and so does one with relaxed_again_from, which then relaxes the crystal by its own method. Runs on elements and free atoms, which many crystals share, are mostly left out too. Machines differ, so like runs' times can differ severalfold. K-points are counted before symmetry."], "measured": [{"quantity": "enthalpy of formation", "value": -0.379, "conditions": "give or take 0.033, at 298 K, taken here to be of the form with space group F-43m", "source": "quoted by Sugie et al., Materials, 2021"}, {"quantity": "cohesive energy", "value": 6.48, "conditions": "with the zero-point energy taken out", "source": "quoted by Jana and Śmiga, arXiv:2611.38481, 2026"}], "calculated": {"the local density approximation": [{"method": "LDA", "program": "our DFT code", "notes": ["Its PAW files were made for PBE, and in tests two programs' LDA formation energies typically differed by 0.01 eV per atom, and by 0.02 in oxides."], "values": {"formation energy": -0.285}, "minus_measured": {"formation energy": 0.094}, "volume_above_measured_percent": -2.0, "vCPU_hours": 0.0089, "longest_run": "Our DFT code, LDA relaxation (2 atoms, 432 k-points, 5 steps): 2 s on 4 vCPUs (Intel Xeon)"}], "GGAs": [{"method": "BLYP", "program": "our DFT code", "values": {"formation energy": -0.134}, "minus_measured": {"formation energy": 0.245}, "volume_above_measured_percent": 3.7, "vCPU_hours": 0.01, "longest_run": "Our DFT code, BLYP relaxation (2 atoms, 432 k-points, 5 steps): 2 s on 4 vCPUs (Intel Xeon)"}, {"method": "PBE", "program": "our DFT code", "values": {"formation energy": -0.203}, "minus_measured": {"formation energy": 0.176}, "volume_above_measured_percent": 1.5, "vCPU_hours": 0.0089, "longest_run": "Our DFT code, PBE relaxation (2 atoms, 432 k-points, 5 steps): 2 s on 4 vCPUs (Intel Xeon)"}, {"method": "PBEsol", "program": "our DFT code", "values": {"formation energy": -0.261}, "minus_measured": {"formation energy": 0.118}, "volume_above_measured_percent": -0.1, "vCPU_hours": 0.01, "longest_run": "Our DFT code, PBEsol single point with band energies (2 atoms, 432 k-points, bands at 20 k-points): 2 s on 4 vCPUs (Intel Xeon)"}, {"method": "revPBE", "program": "our DFT code", "values": {"formation energy": -0.171}, "minus_measured": {"formation energy": 0.208}, "volume_above_measured_percent": 2.7, "vCPU_hours": 0.014, "longest_run": "Our DFT code, revPBE relaxation (2 atoms, 432 k-points, 5 steps): 6 s on 4 vCPUs (Intel Xeon)"}, {"method": "RPBE", "program": "our DFT code", "values": {"formation energy": -0.161}, "minus_measured": {"formation energy": 0.218}, "volume_above_measured_percent": 3.0, "vCPU_hours": 0.0089, "longest_run": "Our DFT code, RPBE single point (2 atoms, 12×12×12 k-mesh): 2 s on 4 vCPUs (Intel Xeon)"}], "GGAs with dispersion forces": [{"method": "BEEF-vdW", "program": "VASP 6.6.1", "values": {"formation energy": -0.22}, "minus_measured": {"formation energy": 0.159}, "volume_above_measured_percent": 1.0}, {"method": "optB86b-vdW", "program": "VASP 6.6.1", "values": {"formation energy": -0.265}, "minus_measured": {"formation energy": 0.114}, "volume_above_measured_percent": 1.1}, {"method": "optB88-vdW", "program": "VASP 6.6.1", "values": {"formation energy": -0.246}, "minus_measured": {"formation energy": 0.133}, "volume_above_measured_percent": 1.6}, {"method": "PBE+D3", "program": "our DFT code", "values": {"formation energy": -0.277}, "minus_measured": {"formation energy": 0.102}, "volume_above_measured_percent": -0.6, "vCPU_hours": 0.01, "longest_run": "Our DFT code, PBE+D3 relaxation (2 atoms, 432 k-points, 4 steps): 2 s on 4 vCPUs (Intel Xeon)"}, {"method": "rev-vdW-DF2", "program": "VASP 6.6.1", "values": {"formation energy": -0.263}, "minus_measured": {"formation energy": 0.116}, "volume_above_measured_percent": 1.0}, {"method": "revPBE+D3", "program": "our DFT code", "values": {"formation energy": -0.323}, "minus_measured": {"formation energy": 0.056}, "volume_above_measured_percent": -1.7, "vCPU_hours": 0.011, "longest_run": "Our DFT code, revPBE+D3 relaxation (2 atoms, 432 k-points, 5 steps): 2 s on 4 vCPUs (Intel Xeon)"}, {"method": "rVV10", "program": "VASP 6.6.1", "values": {"formation energy": -0.173}, "minus_measured": {"formation energy": 0.206}, "volume_above_measured_percent": 2.5}, {"method": "vdW-DF-cx", "program": "VASP 6.6.1", "values": {"formation energy": -0.285}, "minus_measured": {"formation energy": 0.094}, "volume_above_measured_percent": 0.8}, {"method": "vdW-DF2", "program": "VASP 6.6.1", "values": {"formation energy": -0.12}, "minus_measured": {"formation energy": 0.259}, "volume_above_measured_percent": 4.6}, {"method": "vdW-DF3-opt2", "program": "VASP 6.6.1", "values": {"formation energy": -0.267}, "minus_measured": {"formation energy": 0.112}, "volume_above_measured_percent": 0.8}], "meta-GGAs": [{"method": "LAK", "program": "VASP 6.6.1", "values": {"formation energy": -0.208}, "minus_measured": {"formation energy": 0.171}, "volume_above_measured_percent": 0.6}, {"method": "MS2", "program": "VASP 6.6.1", "values": {"formation energy": -0.246}, "minus_measured": {"formation energy": 0.133}, "volume_above_measured_percent": -0.4}, {"method": "OFR2", "program": "VASP 6.6.1", "notes": ["In our tests this functional took one or more elements, which it isn't run on, to energies that seem too low by over 0.1 eV per atom. A compound could do the same."], "values": {"formation energy": -0.258}, "minus_measured": {"formation energy": 0.121}, "volume_above_measured_percent": 0.8}, {"method": "revTPSS", "program": "VASP 6.6.1", "notes": ["In our tests this functional took one or more elements, which it isn't run on, to energies that seem too low by over 0.1 eV per atom. A compound could do the same."], "values": {"formation energy": -0.31}, "minus_measured": {"formation energy": 0.069}, "volume_above_measured_percent": -0.1}, {"method": "r²SCAN", "program": "our DFT code", "values": {"formation energy": -0.299, "cohesive energy": 6.44}, "minus_measured": {"formation energy": 0.08, "cohesive energy": -0.04}, "volume_above_measured_percent": -0.1, "vCPU_hours": 0.01, "longest_run": "Our DFT code, r²SCAN single point (2 atoms, 432 k-points, spin-polarised): 2 s on 4 vCPUs (Intel Xeon 6975P-C)"}, {"method": "r²SCAN", "program": "VASP 6.6.1", "values": {"formation energy": -0.294, "cohesive energy": 6.44}, "minus_measured": {"formation energy": 0.085, "cohesive energy": -0.04}, "volume_above_measured_percent": -0.2}, {"method": "r²SCAN+D3", "program": "our DFT code", "values": {"formation energy": -0.331}, "minus_measured": {"formation energy": 0.048}, "volume_above_measured_percent": -1.1, "vCPU_hours": 0.011, "longest_run": "Our DFT code, r²SCAN+D3 relaxation (2 atoms, 432 k-points, 4 steps): 2 s on 4 vCPUs (Intel Xeon)"}, {"method": "r²SCAN+D4", "program": "our DFT code", "values": {"formation energy": -0.326}, "minus_measured": {"formation energy": 0.053}, "volume_above_measured_percent": -0.8, "vCPU_hours": 0.017, "longest_run": "Our DFT code, r²SCAN+D4 single point (2 atoms, 432 k-points, spin-polarised): 4 s on 4 vCPUs (Intel Xeon)"}, {"method": "r²SCAN+rVV10", "program": "our DFT code", "values": {"formation energy": -0.324, "cohesive energy": 6.59}, "minus_measured": {"formation energy": 0.055, "cohesive energy": 0.11}, "volume_above_measured_percent": -0.4, "vCPU_hours": 0.017, "longest_run": "Our DFT code, r²SCAN+rVV10 relaxation (2 atoms, 432 k-points, 4 steps): 6 s on 4 vCPUs (Intel Xeon)"}, {"method": "r²SCAN-L", "program": "VASP 6.6.1", "notes": ["In our tests this functional took one or more elements, which it isn't run on, to energies that seem too low by over 0.1 eV per atom. A compound could do the same."], "values": {"formation energy": -0.235}, "minus_measured": {"formation energy": 0.144}, "volume_above_measured_percent": -0.2}, {"method": "SCAN", "program": "VASP 6.6.1", "values": {"formation energy": -0.286}, "minus_measured": {"formation energy": 0.093}, "volume_above_measured_percent": -0.4}], "hybrid functionals": [{"method": "B3LYP", "program": "our DFT code", "values": {"formation energy": -0.207}, "minus_measured": {"formation energy": 0.172}, "volume_above_measured_percent": 1.2, "vCPU_hours": 0.071, "longest_run": "Our DFT code, B3LYP single point with band energies (2 atoms, 432 k-points, bands at 1 k-point): 8 s on 16 vCPUs (Intel Xeon)"}, {"method": "HSE06", "program": "our DFT code", "values": {"formation energy": -0.275}, "minus_measured": {"formation energy": 0.104}, "volume_above_measured_percent": -0.6, "vCPU_hours": 0.061, "longest_run": "Our DFT code, HSE06 relaxation (2 atoms, 6×6×6 k-mesh, 4 steps): 6 s on 16 vCPUs (Intel Xeon)"}, {"method": "HSE06+D3", "program": "our DFT code", "values": {"formation energy": -0.353}, "minus_measured": {"formation energy": 0.026}, "volume_above_measured_percent": -2.8, "vCPU_hours": 0.37, "longest_run": "Our DFT code, HSE06+D3 relaxation (2 atoms, 6×6×6 k-mesh, 4 steps): 76 s on 16 vCPUs (Intel Xeon)"}, {"method": "HSEsol", "program": "our DFT code", "values": {"formation energy": -0.311}, "minus_measured": {"formation energy": 0.068}, "volume_above_measured_percent": -1.6, "vCPU_hours": 0.05, "longest_run": "Our DFT code, HSEsol relaxation (2 atoms, 6×6×6 k-mesh, 4 steps): 5 s on 16 vCPUs (Intel Xeon)"}, {"method": "PBE0", "program": "our DFT code", "values": {"formation energy": -0.28}, "minus_measured": {"formation energy": 0.099}, "volume_above_measured_percent": -0.7, "vCPU_hours": 0.16, "longest_run": "Our DFT code, PBE0 single point with band energies (2 atoms, 432 k-points, bands at 1 k-point): 26 s on 16 vCPUs (Intel Xeon)"}, {"method": "r²SCAN0", "program": "our DFT code", "values": {"formation energy": -0.34}, "minus_measured": {"formation energy": 0.039}, "volume_above_measured_percent": -1.4, "vCPU_hours": 0.053, "longest_run": "Our DFT code, r²SCAN0 relaxation (2 atoms, 6×6×6 k-mesh, 4 steps): 6 s on 16 vCPUs (Intel Xeon)"}, {"method": "r²SCANh", "program": "our DFT code", "values": {"formation energy": -0.316}, "minus_measured": {"formation energy": 0.063}, "volume_above_measured_percent": -0.7, "vCPU_hours": 0.06, "longest_run": "Our DFT code, r²SCANh relaxation (2 atoms, 6×6×6 k-mesh, 4 steps): 7 s on 16 vCPUs (Intel Xeon)"}]}, "without_a_value": [{"methods": ["AM05 in VASP"], "why": "It ran, and gave no value of this that we count. Its report says: Elemental C couldn't be calculated in AM05, so there is no formation energy."}]}